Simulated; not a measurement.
{"formula": "K2Hg3Sn2S8", "space_group": "Aea2", "property": "cell", "units": {"volume": "Å³ per atom", "a": "Å", "b": "Å", "c": "Å"}, "notes": ["The measured volume is a single paper's, mostly at room temperature, and other papers' can differ from it by 1 or 2%.", "A calculated cell leaves out zero-point and thermal expansion, unless its method names them.", "The starting structure is a measured one from the Crystallography Open Database, with 30 atoms in the primitive cell.", "A method without structure_from relaxed the crystal itself. Its time sums all of its runs on this crystal, with any search of magnetic orders. A method with structure_from starts from that ground state, whose runs its time leaves out, and so does one with relaxed_again_from, which then relaxes the crystal by its own method. Runs on elements and free atoms, which many crystals share, are mostly left out too. Machines differ, so like runs' times can differ severalfold. K-points are counted before symmetry."], "measured": [{"quantity": "volume", "value": 27.2, "conditions": "at an unlisted temperature", "source": "Liao et al., Journal of the American Chemical Society, 2003; COD 4114010"}, {"quantity": "a", "value": 19.563, "conditions": "at an unlisted temperature", "source": "Liao et al., Journal of the American Chemical Society, 2003; COD 4114010"}, {"quantity": "b", "value": 9.853, "conditions": "at an unlisted temperature", "source": "Liao et al., Journal of the American Chemical Society, 2003; COD 4114010"}, {"quantity": "c", "value": 8.467, "conditions": "at an unlisted temperature", "source": "Liao et al., Journal of the American Chemical Society, 2003; COD 4114010"}], "calculated": {"the local density approximation": [{"method": "LDA", "program": "our DFT code", "values": {"volume": 25.58, "a": 19.232, "b": 9.711, "c": 8.218}, "minus_measured": {"volume": -1.62, "a": -0.331, "b": -0.142, "c": -0.249}, "volume_above_measured_percent": -6.0, "vCPU_hours": 0.57, "longest_run": "Our DFT code, LDA single point (30 atoms, 16 k-points, spin-polarised): 83 s on 4 vCPUs (AMD EPYC)"}], "GGAs": [{"method": "AM05", "program": "VASP 6.6.1", "values": {"volume": 28.9, "a": 19.829, "b": 9.951, "c": 8.788}, "minus_measured": {"volume": 1.7, "a": 0.266, "b": 0.098, "c": 0.321}, "volume_above_measured_percent": 6.3}, {"method": "BLYP", "program": "our DFT code", "values": {"volume": 33.07, "a": 20.518, "b": 10.16, "c": 9.517}, "minus_measured": {"volume": 5.87, "a": 0.955, "b": 0.307, "c": 1.05}, "volume_above_measured_percent": 21.6, "vCPU_hours": 1.3, "longest_run": "Our DFT code, BLYP single point (30 atoms, 16 k-points, spin-polarised): 92 s on 4 vCPUs (AMD EPYC)"}, {"method": "PBE", "program": "VASP 6.6.1", "values": {"volume": 29.97, "a": 20.033, "b": 10.072, "c": 8.913}, "minus_measured": {"volume": 2.77, "a": 0.47, "b": 0.219, "c": 0.446}, "volume_above_measured_percent": 10.2}, {"method": "PBE", "program": "our DFT code", "values": {"volume": 29.98, "a": 20.041, "b": 10.071, "c": 8.912}, "minus_measured": {"volume": 2.78, "a": 0.478, "b": 0.218, "c": 0.445}, "volume_above_measured_percent": 10.2, "vCPU_hours": 0.72, "longest_run": "Our DFT code, PBE single point (30 atoms, 16 k-points, spin-polarised): 93 s on 4 vCPUs (AMD EPYC)"}, {"method": "PBEsol", "program": "our DFT code", "values": {"volume": 27.41, "a": 19.585, "b": 9.868, "c": 8.511}, "minus_measured": {"volume": 0.21, "a": 0.022, "b": 0.015, "c": 0.044}, "volume_above_measured_percent": 0.8, "vCPU_hours": 0.7, "longest_run": "Our DFT code, PBEsol single point (30 atoms, 16 k-points, spin-polarised): 93 s on 4 vCPUs (AMD EPYC)"}, {"method": "PBEsol", "program": "VASP 6.6.1", "values": {"volume": 27.34, "a": 19.558, "b": 9.869, "c": 8.5}, "minus_measured": {"volume": 0.14, "a": -0.005, "b": 0.016, "c": 0.033}, "volume_above_measured_percent": 0.5}, {"method": "revPBE", "program": "our DFT code", "values": {"volume": 32.71, "a": 20.54, "b": 10.242, "c": 9.328}, "minus_measured": {"volume": 5.51, "a": 0.977, "b": 0.389, "c": 0.861}, "volume_above_measured_percent": 20.2, "vCPU_hours": 1.0, "longest_run": "Our DFT code, revPBE single point (30 atoms, 16 k-points, spin-polarised): 94 s on 4 vCPUs (AMD EPYC)"}, {"method": "RPBE", "program": "our DFT code", "values": {"volume": 33.38, "a": 20.642, "b": 10.292, "c": 9.427}, "minus_measured": {"volume": 6.18, "a": 1.079, "b": 0.439, "c": 0.96}, "volume_above_measured_percent": 22.7, "vCPU_hours": 0.96, "longest_run": "Our DFT code, RPBE single point (30 atoms, 16 k-points, spin-polarised): 94 s on 4 vCPUs (AMD EPYC)"}], "GGAs with dispersion forces": [{"method": "BEEF-vdW", "program": "VASP 6.6.1", "values": {"volume": 30.25, "a": 20.139, "b": 10.216, "c": 8.821}, "minus_measured": {"volume": 3.05, "a": 0.576, "b": 0.363, "c": 0.354}, "volume_above_measured_percent": 11.2}, {"method": "optB86b-vdW", "program": "VASP 6.6.1", "values": {"volume": 27.33, "a": 19.645, "b": 9.982, "c": 8.362}, "minus_measured": {"volume": 0.13, "a": 0.082, "b": 0.129, "c": -0.105}, "volume_above_measured_percent": 0.5}, {"method": "optB88-vdW", "program": "VASP 6.6.1", "values": {"volume": 27.82, "a": 19.744, "b": 10.018, "c": 8.439}, "minus_measured": {"volume": 0.62, "a": 0.181, "b": 0.165, "c": -0.028}, "volume_above_measured_percent": 2.3}, {"method": "PBE+D3", "program": "our DFT code", "values": {"volume": 27.19, "a": 19.607, "b": 9.915, "c": 8.392}, "minus_measured": {"volume": -0.01, "a": 0.044, "b": 0.062, "c": -0.075}, "volume_above_measured_percent": 0.0, "vCPU_hours": 0.53, "longest_run": "Our DFT code, PBE+D3 single point (30 atoms, 16 k-points, spin-polarised): 95 s on 4 vCPUs (AMD EPYC)"}, {"method": "rev-vdW-DF2", "program": "VASP 6.6.1", "values": {"volume": 27.58, "a": 19.682, "b": 9.985, "c": 8.42}, "minus_measured": {"volume": 0.38, "a": 0.119, "b": 0.132, "c": -0.047}, "volume_above_measured_percent": 1.4}, {"method": "revPBE+D3", "program": "our DFT code", "values": {"volume": 26.63, "a": 19.568, "b": 9.905, "c": 8.244}, "minus_measured": {"volume": -0.57, "a": 0.005, "b": 0.052, "c": -0.223}, "volume_above_measured_percent": -2.1, "vCPU_hours": 0.75, "longest_run": "Our DFT code, revPBE+D3 single point with band energies (30 atoms, 16 k-points, bands at 35 k-points): 99 s on 16 vCPUs (Intel Xeon)"}, {"method": "rVV10", "program": "VASP 6.6.1", "values": {"volume": 27.93, "a": 19.785, "b": 9.981, "c": 8.487}, "minus_measured": {"volume": 0.73, "a": 0.222, "b": 0.128, "c": 0.02}, "volume_above_measured_percent": 2.7}, {"method": "vdW-DF-cx", "program": "VASP 6.6.1", "values": {"volume": 27.11, "a": 19.601, "b": 9.957, "c": 8.334}, "minus_measured": {"volume": -0.09, "a": 0.038, "b": 0.104, "c": -0.133}, "volume_above_measured_percent": -0.3}, {"method": "vdW-DF2", "program": "VASP 6.6.1", "values": {"volume": 30.58, "a": 20.258, "b": 10.206, "c": 8.874}, "minus_measured": {"volume": 3.38, "a": 0.695, "b": 0.353, "c": 0.407}, "volume_above_measured_percent": 12.4}, {"method": "vdW-DF3-opt2", "program": "VASP 6.6.1", "values": {"volume": 27.24, "a": 19.62, "b": 9.95, "c": 8.371}, "minus_measured": {"volume": 0.04, "a": 0.057, "b": 0.097, "c": -0.096}, "volume_above_measured_percent": 0.1}], "meta-GGAs": [{"method": "LAK", "program": "VASP 6.6.1", "values": {"volume": 29.05, "a": 19.868, "b": 10.063, "c": 8.719}, "minus_measured": {"volume": 1.85, "a": 0.305, "b": 0.21, "c": 0.252}, "volume_above_measured_percent": 6.8}, {"method": "MS2", "program": "VASP 6.6.1", "values": {"volume": 28.35, "a": 19.75, "b": 10.038, "c": 8.58}, "minus_measured": {"volume": 1.15, "a": 0.187, "b": 0.185, "c": 0.113}, "volume_above_measured_percent": 4.2}, {"method": "r²SCAN", "program": "our DFT code", "values": {"volume": 28.29, "a": 19.793, "b": 10.038, "c": 8.543}, "minus_measured": {"volume": 1.09, "a": 0.23, "b": 0.185, "c": 0.076}, "volume_above_measured_percent": 4.0, "vCPU_hours": 1.4, "longest_run": "Our DFT code, r²SCAN single point with band energies (30 atoms, 16 k-points, bands at 34 k-points): 2.5 min on 16 vCPUs (Intel Xeon)"}, {"method": "r²SCAN", "program": "VASP 6.6.1", "values": {"volume": 28.27, "a": 19.776, "b": 10.031, "c": 8.551}, "minus_measured": {"volume": 1.07, "a": 0.213, "b": 0.178, "c": 0.084}, "volume_above_measured_percent": 3.9}, {"method": "r²SCAN", "program": "ABINIT 10.8.3", "values": {"volume": 28.41, "a": 19.824, "b": 10.035, "c": 8.569}, "minus_measured": {"volume": 1.21, "a": 0.261, "b": 0.182, "c": 0.102}, "volume_above_measured_percent": 4.4}, {"method": "r²SCAN+D3", "program": "our DFT code", "values": {"volume": 27.16, "a": 19.594, "b": 9.956, "c": 8.354}, "minus_measured": {"volume": -0.04, "a": 0.031, "b": 0.103, "c": -0.113}, "volume_above_measured_percent": -0.1, "vCPU_hours": 0.66, "longest_run": "Our DFT code, r²SCAN+D3 single point (30 atoms, 50 k-points): 57 s on 16 vCPUs (Intel Xeon)"}, {"method": "r²SCAN+D4", "program": "our DFT code", "values": {"volume": 27.5, "a": 19.656, "b": 9.982, "c": 8.411}, "minus_measured": {"volume": 0.3, "a": 0.093, "b": 0.129, "c": -0.056}, "volume_above_measured_percent": 1.1, "vCPU_hours": 0.75, "longest_run": "Our DFT code, r²SCAN+D4 single point with band energies (30 atoms, 16 k-points, bands at 35 k-points): 63 s on 16 vCPUs (Intel Xeon)"}, {"method": "r²SCAN+rVV10", "program": "our DFT code", "values": {"volume": 27.06, "a": 19.596, "b": 9.959, "c": 8.32}, "minus_measured": {"volume": -0.14, "a": 0.033, "b": 0.106, "c": -0.147}, "volume_above_measured_percent": -0.5, "vCPU_hours": 0.93, "longest_run": "Our DFT code, r²SCAN+rVV10 relaxation (30 atoms, 16 k-points, 7 steps): 86 s on 16 vCPUs (Intel Xeon)"}, {"method": "SCAN", "program": "VASP 6.6.1", "values": {"volume": 28.07, "a": 19.679, "b": 10.048, "c": 8.518}, "minus_measured": {"volume": 0.87, "a": 0.116, "b": 0.195, "c": 0.051}, "volume_above_measured_percent": 3.2}], "hybrid functionals": [{"method": "B3LYP", "program": "our DFT code", "values": {"volume": 31.45, "a": 20.242, "b": 10.064, "c": 9.263}, "minus_measured": {"volume": 4.25, "a": 0.679, "b": 0.211, "c": 0.796}, "volume_above_measured_percent": 15.6, "vCPU_hours": 3.8, "longest_run": "Our DFT code, B3LYP relaxation (30 atoms, 9 k-points, 9 steps): 2.6 min on 32 vCPUs (AMD EPYC)"}, {"method": "HSE06", "program": "our DFT code", "values": {"volume": 29.17, "a": 19.895, "b": 9.97, "c": 8.823}, "minus_measured": {"volume": 1.97, "a": 0.332, "b": 0.117, "c": 0.356}, "volume_above_measured_percent": 7.2, "vCPU_hours": 2.5, "longest_run": "Our DFT code, r²SCAN single point with band energies (30 atoms, 16 k-points, bands at 35 k-points): 94 s on 16 vCPUs (Intel Xeon)"}, {"method": "HSE06", "program": "VASP 6.6.1", "values": {"volume": 29.14, "a": 19.949, "b": 9.931, "c": 8.826}, "minus_measured": {"volume": 1.94, "a": 0.386, "b": 0.078, "c": 0.359}, "volume_above_measured_percent": 7.1}, {"method": "HSE06+D3", "program": "our DFT code", "values": {"volume": 26.15, "a": 19.393, "b": 9.778, "c": 8.275}, "minus_measured": {"volume": -1.05, "a": -0.17, "b": -0.075, "c": -0.192}, "volume_above_measured_percent": -3.8, "vCPU_hours": 2.4, "longest_run": "Our DFT code, r²SCAN+rVV10 relaxation (30 atoms, 16 k-points, 7 steps): 86 s on 16 vCPUs (Intel Xeon)"}, {"method": "HSEsol", "program": "our DFT code", "values": {"volume": 27.36, "a": 19.574, "b": 9.826, "c": 8.535}, "minus_measured": {"volume": 0.16, "a": 0.011, "b": -0.027, "c": 0.068}, "volume_above_measured_percent": 0.6, "vCPU_hours": 11, "longest_run": "Our DFT code, HSEsol relaxation (30 atoms, 9 k-points, 8 steps): 15 min on 32 vCPUs (Intel Xeon)"}, {"method": "PBE0", "program": "our DFT code", "values": {"volume": 29.06, "a": 19.882, "b": 9.97, "c": 8.798}, "minus_measured": {"volume": 1.86, "a": 0.319, "b": 0.117, "c": 0.331}, "volume_above_measured_percent": 6.9, "vCPU_hours": 3.3, "longest_run": "Our DFT code, PBE0 relaxation (30 atoms, 9 k-points, 7 steps): 2.6 min on 32 vCPUs (Intel Xeon)"}, {"method": "r²SCAN0", "program": "our DFT code", "values": {"volume": 28.08, "a": 19.725, "b": 9.987, "c": 8.554}, "minus_measured": {"volume": 0.88, "a": 0.162, "b": 0.134, "c": 0.087}, "volume_above_measured_percent": 3.2, "vCPU_hours": 3.3, "longest_run": "Our DFT code, r²SCAN0 single point with band energies (30 atoms, 16 k-points, bands at 1 k-point): 2.3 min on 32 vCPUs (Intel Xeon)"}, {"method": "r²SCANh", "program": "our DFT code", "values": {"volume": 28.21, "a": 19.762, "b": 10.019, "c": 8.55}, "minus_measured": {"volume": 1.01, "a": 0.199, "b": 0.166, "c": 0.083}, "volume_above_measured_percent": 3.7, "vCPU_hours": 3.3, "longest_run": "Our DFT code, r²SCANh relaxation (30 atoms, 9 k-points, 7 steps): 2.5 min on 32 vCPUs (AMD EPYC)"}]}, "without_a_value": [{"methods": ["revTPSS in VASP"], "why": "Our set-up doesn't run it."}, {"methods": ["r²SCAN-L in VASP"], "why": "Our set-up doesn't run it."}, {"methods": ["OFR2 in VASP"], "why": "Our set-up doesn't run it."}]}